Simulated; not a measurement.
{"formula": "LiZnNbO4", "space_group": "P4_322", "property": "cell", "units": {"volume": "Å³ per atom", "a": "Å", "c": "Å"}, "notes": ["The measured volume is a single paper's, mostly at room temperature, and other papers' can differ from it by 1 or 2%.", "A calculated cell leaves out zero-point and thermal expansion, unless its method names them.", "The starting structure is a measured one from the Crystallography Open Database, with 28 atoms in the primitive cell.", "A method without structure_from relaxed the crystal itself. Its time sums all of its runs on this crystal, with any search of magnetic orders. A method with structure_from starts from that ground state, whose runs its time leaves out, and so does one with relaxed_again_from, which then relaxes the crystal by its own method. Runs on elements and free atoms, which many crystals share, are mostly left out too. Machines differ, so like runs' times can differ severalfold. K-points are counted before symmetry."], "measured": [{"quantity": "volume", "value": 11.09, "conditions": "at an unlisted temperature", "source": "Marin et al., Journal of Solid State Chemistry 113, 413, 1994; COD 1544336"}, {"quantity": "a", "value": 6.08, "conditions": "at an unlisted temperature", "source": "Marin et al., Journal of Solid State Chemistry 113, 413, 1994; COD 1544336"}, {"quantity": "c", "value": 8.399, "conditions": "at an unlisted temperature", "source": "Marin et al., Journal of Solid State Chemistry 113, 413, 1994; COD 1544336"}], "calculated": {"the local density approximation": [{"method": "LDA", "program": "dft", "values": {"volume": 10.54, "a": 5.986, "c": 8.237}, "minus_measured": {"volume": -0.55, "a": -0.094, "c": -0.162}, "volume_above_measured_percent": -4.9, "vCPU_hours": 0.18, "longest_run": "LDA single point with band energies (28 atoms, 36 k-points, bands at 22 k-points): 29 s on 4 vCPUs (AMD EPYC)"}], "GGAs": [{"method": "BLYP", "program": "dft", "values": {"volume": 11.73, "a": 6.196, "c": 8.555}, "minus_measured": {"volume": 0.64, "a": 0.116, "c": 0.156}, "volume_above_measured_percent": 5.8, "vCPU_hours": 0.16, "longest_run": "BLYP relaxation (28 atoms, 36 k-points, 9 steps): 20 s on 4 vCPUs (AMD EPYC)"}, {"method": "PBE", "program": "dft", "values": {"volume": 11.38, "a": 6.136, "c": 8.464}, "minus_measured": {"volume": 0.29, "a": 0.056, "c": 0.065}, "volume_above_measured_percent": 2.6, "vCPU_hours": 0.16, "longest_run": "PBE single point with band energies (28 atoms, 36 k-points, bands at 22 k-points): 28 s on 4 vCPUs (AMD EPYC)"}, {"method": "PBEsol", "program": "dft", "values": {"volume": 10.94, "a": 6.06, "c": 8.342}, "minus_measured": {"volume": -0.15, "a": -0.02, "c": -0.057}, "volume_above_measured_percent": -1.3, "vCPU_hours": 0.18, "longest_run": "PBEsol single point with band energies (28 atoms, 36 k-points, bands at 22 k-points): 30 s on 4 vCPUs (AMD EPYC)"}, {"method": "revPBE", "program": "dft", "values": {"volume": 11.68, "a": 6.187, "c": 8.544}, "minus_measured": {"volume": 0.59, "a": 0.107, "c": 0.145}, "volume_above_measured_percent": 5.3, "vCPU_hours": 0.15, "longest_run": "revPBE single point (28 atoms, 36 k-points, spin-polarised): 21 s on 4 vCPUs (Intel Xeon)"}, {"method": "RPBE", "program": "dft", "values": {"volume": 11.77, "a": 6.203, "c": 8.567}, "minus_measured": {"volume": 0.68, "a": 0.123, "c": 0.168}, "volume_above_measured_percent": 6.2, "vCPU_hours": 0.15, "longest_run": "RPBE single point with band energies (28 atoms, 36 k-points, bands at 13 k-points): 27 s on 4 vCPUs (AMD EPYC)"}], "GGAs with dispersion forces": [{"method": "PBE+D3", "program": "dft", "values": {"volume": 11.06, "a": 6.083, "c": 8.372}, "minus_measured": {"volume": -0.03, "a": 0.003, "c": -0.027}, "volume_above_measured_percent": -0.2, "vCPU_hours": 0.17, "longest_run": "PBE+D3 single point (28 atoms, 108 k-points): 23 s on 4 vCPUs (Intel Xeon)"}, {"method": "revPBE+D3", "program": "dft", "values": {"volume": 11.03, "a": 6.081, "c": 8.356}, "minus_measured": {"volume": -0.06, "a": 0.001, "c": -0.043}, "volume_above_measured_percent": -0.5, "vCPU_hours": 0.17, "longest_run": "revPBE+D3 single point with band energies (28 atoms, 36 k-points, bands at 22 k-points): 27 s on 4 vCPUs (AMD EPYC)"}], "meta-GGAs": [{"method": "r²SCAN", "program": "dft", "values": {"volume": 11.01, "a": 6.075, "c": 8.356}, "minus_measured": {"volume": -0.08, "a": -0.005, "c": -0.043}, "volume_above_measured_percent": -0.7, "vCPU_hours": 0.25, "longest_run": "r²SCAN single point with band energies (28 atoms, 36 k-points, bands at 65 k-points): 25 s on 16 vCPUs (Intel Xeon)"}, {"method": "r²SCAN+D3", "program": "dft", "values": {"volume": 10.88, "a": 6.05, "c": 8.319}, "minus_measured": {"volume": -0.21, "a": -0.03, "c": -0.08}, "volume_above_measured_percent": -1.9, "vCPU_hours": 0.2, "longest_run": "r²SCAN+D3 single point with band energies (28 atoms, 36 k-points, bands at 12 k-points): 22 s on 4 vCPUs (AMD EPYC)"}, {"method": "r²SCAN+D4", "program": "dft", "values": {"volume": 10.92, "a": 6.059, "c": 8.328}, "minus_measured": {"volume": -0.17, "a": -0.021, "c": -0.071}, "volume_above_measured_percent": -1.5, "vCPU_hours": 0.25, "longest_run": "r²SCAN+D4 single point (28 atoms, 150 k-points): 29 s on 4 vCPUs (Intel Xeon)"}, {"method": "r²SCAN+rVV10", "program": "dft", "values": {"volume": 10.9, "a": 6.056, "c": 8.318}, "minus_measured": {"volume": -0.19, "a": -0.024, "c": -0.081}, "volume_above_measured_percent": -1.7, "vCPU_hours": 0.25, "longest_run": "r²SCAN+rVV10 single point (28 atoms, 36 k-points, spin-polarised): 16 s on 4 vCPUs (AMD EPYC)"}], "hybrid functionals": [{"method": "B3LYP", "program": "dft", "values": {"volume": 11.35, "a": 6.128, "c": 8.464}, "minus_measured": {"volume": 0.26, "a": 0.048, "c": 0.065}, "volume_above_measured_percent": 2.4, "vCPU_hours": 0.6, "longest_run": "B3LYP relaxation (28 atoms, 18 k-points, 7 steps): 50 s on 16 vCPUs (AMD EPYC)"}, {"method": "HSE06", "program": "dft", "values": {"volume": 11.06, "a": 6.078, "c": 8.384}, "minus_measured": {"volume": -0.03, "a": -0.002, "c": -0.015}, "volume_above_measured_percent": -0.3, "vCPU_hours": 0.65, "longest_run": "HSE06 relaxation (28 atoms, 18 k-points, 6 steps): 42 s on 16 vCPUs (AMD EPYC)"}, {"method": "HSE06+D3", "program": "dft", "values": {"volume": 10.73, "a": 6.02, "c": 8.289}, "minus_measured": {"volume": -0.36, "a": -0.06, "c": -0.11}, "volume_above_measured_percent": -3.3, "vCPU_hours": 0.73, "longest_run": "HSE06+D3 relaxation (28 atoms, 18 k-points, 6 steps): 62 s on 16 vCPUs (Intel Xeon)"}, {"method": "HSEsol", "program": "dft", "values": {"volume": 10.77, "a": 6.026, "c": 8.302}, "minus_measured": {"volume": -0.32, "a": -0.054, "c": -0.097}, "volume_above_measured_percent": -2.9, "vCPU_hours": 1.0, "longest_run": "HSEsol relaxation (28 atoms, 18 k-points, 6 steps): 2.3 min on 16 vCPUs (AMD EPYC)"}, {"method": "PBE0", "program": "dft", "values": {"volume": 11.05, "a": 6.076, "c": 8.38}, "minus_measured": {"volume": -0.04, "a": -0.004, "c": -0.019}, "volume_above_measured_percent": -0.3, "vCPU_hours": 0.83, "longest_run": "PBE0 relaxation (28 atoms, 18 k-points, 6 steps): 1.8 min on 16 vCPUs (Intel Xeon)"}, {"method": "r²SCAN0", "program": "dft", "values": {"volume": 10.86, "a": 6.043, "c": 8.326}, "minus_measured": {"volume": -0.23, "a": -0.037, "c": -0.073}, "volume_above_measured_percent": -2.1, "vCPU_hours": 0.88, "longest_run": "r²SCAN0 relaxation (28 atoms, 18 k-points, 6 steps): 1.8 min on 16 vCPUs (Intel Xeon)"}, {"method": "r²SCANh", "program": "dft", "values": {"volume": 10.95, "a": 6.063, "c": 8.343}, "minus_measured": {"volume": -0.14, "a": -0.017, "c": -0.056}, "volume_above_measured_percent": -1.2, "vCPU_hours": 0.64, "longest_run": "r²SCANh single point with band energies (28 atoms, 3×3×3 k-mesh, bands at 2 k-points): 36 s on 16 vCPUs (Intel Xeon)"}]}}